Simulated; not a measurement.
{"formula": "Co2B", "space_group": "I4/mcm", "property": "magnetic order and moments", "units": {"net spin moment": "μB per formula unit"}, "notes": ["A measured moment includes the orbital part, which a calculation without spin–orbit coupling leaves out.", "The measured volume is a single paper's, mostly at room temperature, and other papers' can differ from it by 1 or 2%.", "The starting structure is a measured one from the Crystallography Open Database, with 6 atoms in the primitive cell.", "Each ground state has the lowest of a few collinear magnetic orders, which needn't be the real crystal's.", "A method without structure_from relaxed the crystal itself. Its time sums all of its runs on this crystal, with any search of magnetic orders. A method with structure_from starts from that ground state, whose runs its time leaves out, and so does one with relaxed_again_from, which then relaxes the crystal by its own method. Runs on elements and free atoms, which many crystals share, are mostly left out too. Machines differ, so like runs' times can differ severalfold. K-points are counted before symmetry."], "measured": [{"quantity": "net moment", "value": 1.62, "conditions": "at a low temperature, by magnetometry, on a single crystal", "source": "Lamichhane et al., arXiv:2007.15113, 2020"}], "calculated": {"the local density approximation": [{"method": "LDA, of the spins alone", "program": "our DFT code", "values": {"net spin moment": 1.52}, "minus_measured": {"net spin moment": -0.1}, "volume_above_measured_percent": -8.2, "magnetic_order": "ferromagnetic", "vCPU_hours": 0.84, "longest_run": "Our DFT code, LDA single point (6 atoms, 9×9×9 k-mesh, spin-polarised, light settings): 44 s on 4 vCPUs (Intel Xeon)"}], "GGAs": [{"method": "AM05, of the spins alone", "program": "VASP 6.6.1", "values": {"net spin moment": 1.78}, "minus_measured": {"net spin moment": 0.16}, "volume_above_measured_percent": -5.8, "magnetic_order": "ferromagnetic"}, {"method": "BLYP, of the spins alone", "program": "our DFT code", "values": {"net spin moment": 2.14}, "minus_measured": {"net spin moment": 0.52}, "volume_above_measured_percent": 2.8, "magnetic_order": "ferromagnetic", "vCPU_hours": 0.73, "longest_run": "Our DFT code, BLYP single point (6 atoms, 576 k-points, spin-polarised, light settings): 67 s on 4 vCPUs (Intel Xeon)"}, {"method": "PBE, of the spins alone", "program": "VASP 6.6.1", "values": {"net spin moment": 2.07}, "minus_measured": {"net spin moment": 0.45}, "volume_above_measured_percent": -1.5, "magnetic_order": "ferromagnetic"}, {"method": "PBE, of the spins alone", "program": "our DFT code", "values": {"net spin moment": 2.07}, "minus_measured": {"net spin moment": 0.45}, "volume_above_measured_percent": -1.7, "magnetic_order": "ferromagnetic", "vCPU_hours": 0.5, "longest_run": "Our DFT code, PBE single point (12 atoms, 288 k-points, spin-polarised, light settings): 1.8 min on 4 vCPUs (Intel Xeon)"}, {"method": "PBEsol, of the spins alone", "program": "our DFT code", "values": {"net spin moment": 1.83}, "minus_measured": {"net spin moment": 0.21}, "volume_above_measured_percent": -5.3, "magnetic_order": "ferromagnetic", "vCPU_hours": 0.5, "longest_run": "Our DFT code, PBEsol single point (6 atoms, 9×9×9 k-mesh, spin-polarised, light settings): 46 s on 4 vCPUs (Intel Xeon)"}, {"method": "PBEsol, of the spins alone", "program": "VASP 6.6.1", "values": {"net spin moment": 1.82}, "minus_measured": {"net spin moment": 0.2}, "volume_above_measured_percent": -5.2, "magnetic_order": "ferromagnetic"}, {"method": "revPBE, of the spins alone", "program": "our DFT code", "values": {"net spin moment": 2.2}, "minus_measured": {"net spin moment": 0.58}, "volume_above_measured_percent": 0.2, "magnetic_order": "ferromagnetic", "vCPU_hours": 0.94, "longest_run": "Our DFT code, revPBE single point (12 atoms, 288 k-points, spin-polarised, light settings): 2.9 min on 4 vCPUs (Intel Xeon)"}, {"method": "RPBE, of the spins alone", "program": "our DFT code", "values": {"net spin moment": 2.25}, "minus_measured": {"net spin moment": 0.63}, "volume_above_measured_percent": 0.9, "magnetic_order": "ferromagnetic", "vCPU_hours": 0.84, "longest_run": "Our DFT code, RPBE single point (12 atoms, 288 k-points, spin-polarised, light settings): 3.4 min on 4 vCPUs (Intel Xeon)"}], "GGAs with dispersion forces": [{"method": "BEEF-vdW, of the spins alone", "program": "VASP 6.6.1", "values": {"net spin moment": 2.35}, "minus_measured": {"net spin moment": 0.73}, "volume_above_measured_percent": 0.0, "magnetic_order": "ferromagnetic"}, {"method": "optB86b-vdW, of the spins alone", "program": "VASP 6.6.1", "values": {"net spin moment": 1.95}, "minus_measured": {"net spin moment": 0.33}, "volume_above_measured_percent": -3.2, "magnetic_order": "ferromagnetic"}, {"method": "optB88-vdW, of the spins alone", "program": "VASP 6.6.1", "values": {"net spin moment": 1.98}, "minus_measured": {"net spin moment": 0.36}, "volume_above_measured_percent": -1.6, "magnetic_order": "ferromagnetic"}, {"method": "PBE+D3, of the spins alone", "program": "our DFT code", "values": {"net spin moment": 1.93}, "minus_measured": {"net spin moment": 0.31}, "volume_above_measured_percent": -4.5, "magnetic_order": "ferromagnetic", "vCPU_hours": 1.2, "longest_run": "Our DFT code, PBE+D3 single point (12 atoms, 864 k-points, spin-polarised): 96 s on 16 vCPUs (AMD EPYC)"}, {"method": "rev-vdW-DF2, of the spins alone", "program": "VASP 6.6.1", "values": {"net spin moment": 1.93}, "minus_measured": {"net spin moment": 0.31}, "volume_above_measured_percent": -3.1, "magnetic_order": "ferromagnetic"}, {"method": "revPBE+D3, of the spins alone", "program": "our DFT code", "values": {"net spin moment": 1.93}, "minus_measured": {"net spin moment": 0.31}, "volume_above_measured_percent": -5.5, "magnetic_order": "ferromagnetic", "vCPU_hours": 0.49, "longest_run": "Our DFT code, revPBE+D3 single point (6 atoms, 9×9×9 k-mesh, spin-polarised, light settings): 76 s on 4 vCPUs (Intel Xeon)"}, {"method": "rVV10, of the spins alone", "program": "VASP 6.6.1", "values": {"net spin moment": 1.99}, "minus_measured": {"net spin moment": 0.37}, "volume_above_measured_percent": -0.7, "magnetic_order": "ferromagnetic"}, {"method": "vdW-DF-cx, of the spins alone", "program": "VASP 6.6.1", "values": {"net spin moment": 1.9}, "minus_measured": {"net spin moment": 0.28}, "volume_above_measured_percent": -4.2, "magnetic_order": "ferromagnetic"}, {"method": "vdW-DF2, of the spins alone", "program": "VASP 6.6.1", "values": {"net spin moment": 2.13}, "minus_measured": {"net spin moment": 0.51}, "volume_above_measured_percent": 4.1, "magnetic_order": "ferromagnetic"}, {"method": "vdW-DF3-opt2, of the spins alone", "program": "VASP 6.6.1", "values": {"net spin moment": 1.91}, "minus_measured": {"net spin moment": 0.29}, "volume_above_measured_percent": -3.4, "magnetic_order": "ferromagnetic"}], "meta-GGAs": [{"method": "LAK, of the spins alone", "program": "VASP 6.6.1", "values": {"net spin moment": 2.94}, "minus_measured": {"net spin moment": 1.32}, "volume_above_measured_percent": 1.9, "magnetic_order": "ferromagnetic"}, {"method": "MS2, of the spins alone", "program": "VASP 6.6.1", "notes": ["In our tests on magnetic metals, MS2's runs in VASP on one structure settled in states up to 0.17 eV per atom apart."], "values": {"net spin moment": 2.52}, "minus_measured": {"net spin moment": 0.9}, "volume_above_measured_percent": -2.9, "magnetic_order": "ferromagnetic"}, {"method": "revTPSS, of the spins alone", "program": "VASP 6.6.1", "values": {"net spin moment": 2.2}, "minus_measured": {"net spin moment": 0.58}, "volume_above_measured_percent": -4.7, "magnetic_order": "ferromagnetic"}, {"method": "r²SCAN+D3, of the spins alone", "program": "our DFT code", "notes": ["In our tests, without D3, r²SCAN made most magnetic metals' net moments too large, a few by over half. A weak moment can be several times too large, and even a large one may not be real."], "values": {"net spin moment": 2.65}, "minus_measured": {"net spin moment": 1.03}, "volume_above_measured_percent": -4.0, "magnetic_order": "ferromagnetic", "vCPU_hours": 0.65, "longest_run": "Our DFT code, r²SCAN+D3 single point (6 atoms, 9×9×9 k-mesh, spin-polarised, light settings): 72 s on 4 vCPUs (Intel Xeon)"}, {"method": "r²SCAN+D4, of the spins alone", "program": "our DFT code", "notes": ["In our tests, without D4, r²SCAN made most magnetic metals' net moments too large, a few by over half. A weak moment can be several times too large, and even a large one may not be real."], "values": {"net spin moment": 2.65}, "minus_measured": {"net spin moment": 1.03}, "volume_above_measured_percent": -3.7, "magnetic_order": "ferromagnetic", "vCPU_hours": 1.1, "longest_run": "Our DFT code, r²SCAN+D4 single point (6 atoms, 9×9×9 k-mesh, spin-polarised, light settings): 3.6 min on 4 vCPUs (Intel Xeon)"}, {"method": "r²SCAN+rVV10, of the spins alone", "program": "our DFT code", "notes": ["In our tests, without rVV10, r²SCAN made most magnetic metals' net moments too large, a few by over half. A weak moment can be several times too large, and even a large one may not be real."], "values": {"net spin moment": 2.66}, "minus_measured": {"net spin moment": 1.04}, "volume_above_measured_percent": -3.5, "magnetic_order": "ferromagnetic", "vCPU_hours": 0.93, "longest_run": "Our DFT code, r²SCAN+rVV10 single point (6 atoms, 9×9×9 k-mesh, spin-polarised, light settings): 4.3 min on 4 vCPUs (Intel Xeon)"}, {"method": "r²SCAN, of the spins alone", "program": "our DFT code", "notes": ["In our tests r²SCAN made most magnetic metals' net moments too large, a few by over half. A weak moment can be several times too large, and even a large one may not be real."], "values": {"net spin moment": 2.67}, "minus_measured": {"net spin moment": 1.05}, "volume_above_measured_percent": -2.9, "magnetic_order": "ferromagnetic", "vCPU_hours": 0.68, "longest_run": "Our DFT code, r²SCAN single point (6 atoms, 576 k-points, spin-polarised, light settings): 3.1 min on 4 vCPUs (Intel Xeon 6975P-C)"}, {"method": "r²SCAN, of the spins alone", "program": "VASP 6.6.1", "notes": ["In our tests r²SCAN made most magnetic metals' net moments too large, a few by over half. A weak moment can be several times too large, and even a large one may not be real."], "values": {"net spin moment": 2.68}, "minus_measured": {"net spin moment": 1.06}, "volume_above_measured_percent": -2.9, "magnetic_order": "ferromagnetic"}, {"method": "r²SCAN, of the spins alone", "program": "ABINIT 10.8.3", "notes": ["In our tests r²SCAN made most magnetic metals' net moments too large, a few by over half. A weak moment can be several times too large, and even a large one may not be real."], "values": {"net spin moment": 2.68}, "minus_measured": {"net spin moment": 1.06}, "volume_above_measured_percent": -2.4, "magnetic_order": "ferromagnetic"}, {"method": "r²SCAN-L, of the spins alone", "program": "VASP 6.6.1", "values": {"net spin moment": 2.43}, "minus_measured": {"net spin moment": 0.81}, "volume_above_measured_percent": -1.6, "magnetic_order": "ferromagnetic"}], "hybrid functionals": [{"method": "B3LYP, of the spins alone", "program": "our DFT code", "values": {"net spin moment": 2.88}, "minus_measured": {"net spin moment": 1.26}, "volume_above_measured_percent": 1.1, "magnetic_order": "ferromagnetic", "vCPU_hours": 9.6, "longest_run": "Our DFT code, B3LYP relaxation (12 atoms, 108 k-points, spin-polarised, 8 steps): 16 min on 16 vCPUs (AMD EPYC)"}, {"method": "HSE06+D3, of the spins alone", "program": "our DFT code", "values": {"net spin moment": 0.14}, "minus_measured": {"net spin moment": -1.48}, "volume_above_measured_percent": -1.8, "magnetic_order": "ferrimagnetic", "vCPU_hours": 21, "longest_run": "Our DFT code, HSE06+D3 relaxation (12 atoms, 108 k-points, spin-polarised, 9 steps): 53 min on 16 vCPUs (Intel Xeon)", "notes_on_the_results": {"notes": ["Its ground state is ferrimagnetic by opposed spins, unequal in size or number, on sites that are all alike in the starting structure."]}}, {"method": "HSE06, of the spins alone", "program": "our DFT code", "qualified_as": {"net spin moment": "in its own antiferromagnetic order"}, "values": {"net spin moment": 0.0}, "minus_measured": {"net spin moment": -1.62}, "volume_above_measured_percent": 2.9, "magnetic_order": "antiferromagnetic", "vCPU_hours": 21, "longest_run": "Our DFT code, HSE06 relaxation (12 atoms, 108 k-points, spin-polarised, 11 steps): 59 min on 16 vCPUs (Intel Xeon)"}, {"method": "HSEsol, of the spins alone", "program": "our DFT code", "values": {"net spin moment": 2.89}, "minus_measured": {"net spin moment": 1.27}, "volume_above_measured_percent": -4.5, "magnetic_order": "ferromagnetic", "vCPU_hours": 8.9, "longest_run": "Our DFT code, HSEsol relaxation (12 atoms, 108 k-points, spin-polarised, 14 steps): 20 min on 16 vCPUs (AMD EPYC)"}, {"method": "PBE0, of the spins alone", "program": "our DFT code", "values": {"net spin moment": 2.9}, "minus_measured": {"net spin moment": 1.28}, "volume_above_measured_percent": -2.2, "magnetic_order": "ferromagnetic", "vCPU_hours": 9.5, "longest_run": "Our DFT code, PBE0 relaxation (12 atoms, 108 k-points, spin-polarised, 12 steps): 20 min on 16 vCPUs (Intel Xeon)"}, {"method": "r²SCAN0, of the spins alone", "program": "our DFT code", "qualified_as": {"net spin moment": "in its own antiferromagnetic order"}, "notes": ["In a magnetic alloy or element, r²SCAN0 has several states of the d orbitals, and one of lower symmetry may lie below this one. In our tests in HSE06 one did in four of eight such metals, by 0.04 to 0.21 eV per atom. Opposed spins can themselves lower the symmetry and reach such a state, so the difference between the two orders may be off by as much."], "values": {"net spin moment": 0.0}, "minus_measured": {"net spin moment": -1.62}, "volume_above_measured_percent": 5.0, "magnetic_order": "antiferromagnetic", "vCPU_hours": 13, "longest_run": "Our DFT code, r²SCAN0 relaxation (12 atoms, 108 k-points, spin-polarised, 13 steps): 28 min on 16 vCPUs (AMD EPYC)"}, {"method": "r²SCANh, of the spins alone", "program": "our DFT code", "notes": ["In a magnetic alloy or element, r²SCANh has several states of the d orbitals, and one of lower symmetry may lie below this one. In our tests in HSE06 one did in four of eight such metals, by 0.04 to 0.21 eV per atom. Opposed spins can themselves lower the symmetry and reach such a state, so the difference between the two orders may be off by as much."], "values": {"net spin moment": 2.88}, "minus_measured": {"net spin moment": 1.26}, "volume_above_measured_percent": -3.0, "magnetic_order": "ferromagnetic", "vCPU_hours": 6.1, "longest_run": "Our DFT code, r²SCANh relaxation (12 atoms, 108 k-points, spin-polarised, 5 steps): 8.2 min on 16 vCPUs (AMD EPYC)"}]}, "without_a_value": [{"methods": ["PBE+U in our DFT code"], "why": "Our set-up doesn't run it: PBE+U's Hubbard U and elements' energies were fitted to oxides, and don't hold in an alloy."}, {"methods": ["SCAN in VASP"], "why": "Our set-up doesn't run it."}, {"methods": ["OFR2 in VASP"], "why": "Our set-up doesn't run it."}]}